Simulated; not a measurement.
{"formula": "Li", "space_group": "Im-3m", "property": "cell", "units": {"volume": "Å³ per atom", "a": "Å"}, "notes": ["The measured volume is a single paper's, mostly at room temperature, and other papers' can differ from it by 1 or 2%.", "A calculated cell leaves out zero-point and thermal expansion, unless its method names them.", "The starting structure is a measured one from the Crystallography Open Database, with 1 atom in the primitive cell.", "A method without structure_from relaxed the crystal itself. Its time sums all of its runs on this crystal, with any search of magnetic orders. A method with structure_from starts from that ground state, whose runs its time leaves out, and so does one with relaxed_again_from, which then relaxes the crystal by its own method. Runs on elements and free atoms, which many crystals share, are mostly left out too. Machines differ, so like runs' times can differ severalfold. K-points are counted before symmetry."], "measured": [{"quantity": "volume", "value": 21.6, "conditions": "at 293 K", "source": "Covington and Montgomery, The Journal of Chemical Physics, 1957; COD 9012448"}, {"quantity": "a", "value": 3.509, "conditions": "at 293 K", "source": "Covington and Montgomery, The Journal of Chemical Physics, 1957; COD 9012448"}], "calculated": {"the local density approximation": [{"method": "LDA", "program": "our DFT code", "values": {"volume": 19.01, "a": 3.362}, "minus_measured": {"volume": -2.59, "a": -0.147}, "volume_above_measured_percent": -12.0, "vCPU_hours": 0.011, "longest_run": "Our DFT code, LDA relaxation (1 atom, 17×17×17 k-mesh, spin-polarised, 5 steps): 3 s on 4 vCPUs (AMD EPYC)"}], "GGAs": [{"method": "AM05", "program": "VASP 6.6.1", "values": {"volume": 20.59, "a": 3.453}, "minus_measured": {"volume": -1.01, "a": -0.056}, "volume_above_measured_percent": -4.7}, {"method": "BLYP", "program": "our DFT code", "values": {"volume": 20.04, "a": 3.422}, "minus_measured": {"volume": -1.56, "a": -0.087}, "volume_above_measured_percent": -7.2, "vCPU_hours": 0.0067, "longest_run": "Our DFT code, BLYP relaxation (1 atom, 16×16×16 k-mesh, 6 steps): 2 s on 4 vCPUs (AMD EPYC)"}, {"method": "PBE", "program": "our DFT code", "values": {"volume": 20.26, "a": 3.435}, "minus_measured": {"volume": -1.34, "a": -0.074}, "volume_above_measured_percent": -6.2, "vCPU_hours": 0.0078, "longest_run": "Our DFT code, PBE relaxation (1 atom, 16×16×16 k-mesh, spin-polarised, 5 steps): 3 s on 4 vCPUs (AMD EPYC)"}, {"method": "PBEsol", "program": "our DFT code", "values": {"volume": 20.25, "a": 3.434}, "minus_measured": {"volume": -1.35, "a": -0.075}, "volume_above_measured_percent": -6.3, "vCPU_hours": 0.011, "longest_run": "Our DFT code, PBEsol relaxation (1 atom, 16×16×16 k-mesh, spin-polarised, 5 steps): 3 s on 4 vCPUs (AMD EPYC)"}, {"method": "revPBE", "program": "our DFT code", "values": {"volume": 21.15, "a": 3.484}, "minus_measured": {"volume": -0.45, "a": -0.025}, "volume_above_measured_percent": -2.1, "vCPU_hours": 0.0067, "longest_run": "Our DFT code, revPBE relaxation (1 atom, 16×16×16 k-mesh, spin-polarised, 5 steps): 3 s on 4 vCPUs (AMD EPYC)"}, {"method": "RPBE", "program": "our DFT code", "values": {"volume": 21.07, "a": 3.48}, "minus_measured": {"volume": -0.53, "a": -0.029}, "volume_above_measured_percent": -2.4, "vCPU_hours": 0.0044, "longest_run": "Our DFT code, RPBE single point (1 atom, 8×8×8 k-mesh, spin-polarised): 1 s on 4 vCPUs (AMD EPYC)"}, {"method": "PBEsol, at 300 K with vibrations, on the crystal relaxed again in that", "program": "Our DFT code; the learned potential PET-OMAD; the learned potential PET-MAD; the learned potential PET-OMat", "relaxed_again_from": "r²SCAN", "calculation": "quasi-harmonic phonons", "notes": ["Learned potentials only chose its wavevectors and screened its stability."], "values": {"volume": 21.15}, "details": {"volume": "and 20.25 without them"}, "minus_measured": {"volume": -0.45}, "vCPU_hours": 0.13, "longest_run": "Our DFT code, PBEsol single point (6 atoms, 264 k-points): 3 s on 4 vCPUs (AMD EPYC)"}], "GGAs with dispersion forces": [{"method": "BEEF-vdW", "program": "VASP 6.6.1", "values": {"volume": 19.68, "a": 3.401}, "minus_measured": {"volume": -1.92, "a": -0.108}, "volume_above_measured_percent": -8.9}, {"method": "optB86b-vdW", "program": "VASP 6.6.1", "values": {"volume": 20.39, "a": 3.442}, "minus_measured": {"volume": -1.21, "a": -0.067}, "volume_above_measured_percent": -5.6}, {"method": "optB88-vdW", "program": "VASP 6.6.1", "values": {"volume": 20.07, "a": 3.424}, "minus_measured": {"volume": -1.53, "a": -0.085}, "volume_above_measured_percent": -7.1}, {"method": "PBE+D3", "program": "our DFT code", "values": {"volume": 18.33, "a": 3.322}, "minus_measured": {"volume": -3.27, "a": -0.187}, "volume_above_measured_percent": -15.1, "vCPU_hours": 0.0089, "longest_run": "Our DFT code, PBE+D3 relaxation (1 atom, 16×16×16 k-mesh, spin-polarised, 6 steps): 3 s on 4 vCPUs (AMD EPYC)"}, {"method": "rev-vdW-DF2", "program": "VASP 6.6.1", "values": {"volume": 20.18, "a": 3.43}, "minus_measured": {"volume": -1.42, "a": -0.079}, "volume_above_measured_percent": -6.6}, {"method": "revPBE+D3", "program": "our DFT code", "values": {"volume": 17.38, "a": 3.263}, "minus_measured": {"volume": -4.22, "a": -0.246}, "volume_above_measured_percent": -19.6, "vCPU_hours": 0.01, "longest_run": "Our DFT code, revPBE+D3 relaxation (1 atom, 16×16×16 k-mesh, spin-polarised, 7 steps): 4 s on 4 vCPUs (AMD EPYC)"}, {"method": "rVV10", "program": "VASP 6.6.1", "values": {"volume": 19.77, "a": 3.407}, "minus_measured": {"volume": -1.83, "a": -0.102}, "volume_above_measured_percent": -8.5}, {"method": "vdW-DF-cx", "program": "VASP 6.6.1", "values": {"volume": 21.12, "a": 3.482}, "minus_measured": {"volume": -0.48, "a": -0.027}, "volume_above_measured_percent": -2.3}, {"method": "vdW-DF2", "program": "VASP 6.6.1", "values": {"volume": 19.53, "a": 3.393}, "minus_measured": {"volume": -2.07, "a": -0.116}, "volume_above_measured_percent": -9.6}, {"method": "vdW-DF3-opt2", "program": "VASP 6.6.1", "values": {"volume": 19.95, "a": 3.417}, "minus_measured": {"volume": -1.65, "a": -0.092}, "volume_above_measured_percent": -7.6}], "meta-GGAs": [{"method": "LAK", "program": "VASP 6.6.1", "values": {"volume": 20.91, "a": 3.471}, "minus_measured": {"volume": -0.69, "a": -0.038}, "volume_above_measured_percent": -3.2}, {"method": "MS2", "program": "VASP 6.6.1", "values": {"volume": 20.17, "a": 3.43}, "minus_measured": {"volume": -1.43, "a": -0.079}, "volume_above_measured_percent": -6.6}, {"method": "r²SCAN", "program": "our DFT code", "values": {"volume": 21.02, "a": 3.477}, "minus_measured": {"volume": -0.58, "a": -0.032}, "volume_above_measured_percent": -2.7, "vCPU_hours": 0.029, "longest_run": "Our DFT code, r²SCAN relaxation (1 atom, 16×16×16 k-mesh, spin-polarised, 5 steps): 9 s on 4 vCPUs (Intel Xeon)"}, {"method": "r²SCAN", "program": "VASP 6.6.1", "values": {"volume": 21.05, "a": 3.479}, "minus_measured": {"volume": -0.55, "a": -0.03}, "volume_above_measured_percent": -2.5}, {"method": "r²SCAN+D3", "program": "our DFT code", "values": {"volume": 20.05, "a": 3.423}, "minus_measured": {"volume": -1.55, "a": -0.086}, "volume_above_measured_percent": -7.2, "vCPU_hours": 0.019, "longest_run": "Our DFT code, r²SCAN+D3 relaxation (1 atom, 16×16×16 k-mesh, spin-polarised, 6 steps): 6 s on 4 vCPUs (AMD EPYC)"}, {"method": "r²SCAN+D4", "program": "our DFT code", "values": {"volume": 20.94, "a": 3.472}, "minus_measured": {"volume": -0.66, "a": -0.037}, "volume_above_measured_percent": -3.1, "vCPU_hours": 0.017, "longest_run": "Our DFT code, r²SCAN+D4 relaxation (1 atom, 16×16×16 k-mesh, spin-polarised, 5 steps): 6 s on 4 vCPUs (AMD EPYC)"}, {"method": "r²SCAN+rVV10", "program": "our DFT code", "values": {"volume": 20.97, "a": 3.474}, "minus_measured": {"volume": -0.63, "a": -0.035}, "volume_above_measured_percent": -2.9, "vCPU_hours": 0.021, "longest_run": "Our DFT code, r²SCAN+rVV10 relaxation (1 atom, 16×16×16 k-mesh, spin-polarised, 5 steps): 7 s on 4 vCPUs (AMD EPYC)"}, {"method": "SCAN", "program": "VASP 6.6.1", "values": {"volume": 20.88, "a": 3.469}, "minus_measured": {"volume": -0.72, "a": -0.04}, "volume_above_measured_percent": -3.4}, {"method": "r²SCAN, at 300 K with vibrations", "program": "Our DFT code; the learned potential PET-OMAD; the learned potential PET-MAD; the learned potential PET-OMat", "structure_from": "r²SCAN", "calculation": "quasi-harmonic phonons", "notes": ["Learned potentials only chose its wavevectors and screened its stability."], "values": {"volume": 21.93}, "details": {"volume": "and 21.02 without them"}, "minus_measured": {"volume": 0.33}, "vCPU_hours": 0.26, "longest_run": "Our DFT code, r²SCAN single point (6 atoms, 264 k-points): 9 s on 4 vCPUs (AMD EPYC)"}], "hybrid functionals": [{"method": "B3LYP", "program": "our DFT code", "values": {"volume": 20.15, "a": 3.428}, "minus_measured": {"volume": -1.45, "a": -0.081}, "volume_above_measured_percent": -6.7, "vCPU_hours": 0.23, "longest_run": "Our DFT code, B3LYP relaxation (1 atom, 13×13×13 k-mesh, 4 steps): 45 s on 16 vCPUs (AMD EPYC)"}, {"method": "HSE06", "program": "our DFT code", "values": {"volume": 20.68, "a": 3.458}, "minus_measured": {"volume": -0.92, "a": -0.051}, "volume_above_measured_percent": -4.3, "vCPU_hours": 0.15, "longest_run": "Our DFT code, HSE06 relaxation (1 atom, 13×13×13 k-mesh, 4 steps): 27 s on 16 vCPUs (AMD EPYC)"}, {"method": "HSE06+D3", "program": "our DFT code", "values": {"volume": 18.3, "a": 3.32}, "minus_measured": {"volume": -3.3, "a": -0.189}, "volume_above_measured_percent": -15.3, "vCPU_hours": 0.13, "longest_run": "Our DFT code, HSE06+D3 relaxation (1 atom, 13×13×13 k-mesh, 5 steps): 23 s on 16 vCPUs (AMD EPYC)"}, {"method": "HSEsol", "program": "our DFT code", "values": {"volume": 20.66, "a": 3.457}, "minus_measured": {"volume": -0.94, "a": -0.052}, "volume_above_measured_percent": -4.4, "vCPU_hours": 0.24, "longest_run": "Our DFT code, HSEsol relaxation (1 atom, 13×13×13 k-mesh, 4 steps): 48 s on 16 vCPUs (AMD EPYC)"}, {"method": "PBE0", "program": "our DFT code", "values": {"volume": 20.7, "a": 3.459}, "minus_measured": {"volume": -0.9, "a": -0.05}, "volume_above_measured_percent": -4.2, "vCPU_hours": 0.4, "longest_run": "Our DFT code, PBE0 relaxation (1 atom, 13×13×13 k-mesh, 4 steps): 82 s on 16 vCPUs (Intel Xeon)"}, {"method": "r²SCAN0", "program": "our DFT code", "values": {"volume": 21.21, "a": 3.487}, "minus_measured": {"volume": -0.39, "a": -0.022}, "volume_above_measured_percent": -1.8, "vCPU_hours": 0.17, "longest_run": "Our DFT code, r²SCAN0 relaxation (1 atom, 13×13×13 k-mesh, 4 steps): 30 s on 16 vCPUs (Intel Xeon)"}, {"method": "r²SCANh", "program": "our DFT code", "values": {"volume": 21.02, "a": 3.477}, "minus_measured": {"volume": -0.58, "a": -0.032}, "volume_above_measured_percent": -2.7, "vCPU_hours": 0.098, "longest_run": "Our DFT code, r²SCANh relaxation (1 atom, 13×13×13 k-mesh, 2 steps): 15 s on 16 vCPUs (Intel Xeon)"}]}, "without_a_value": [{"methods": ["revTPSS in VASP"], "why": "Our set-up doesn't run it."}, {"methods": ["OFR2 in VASP"], "why": "Our set-up doesn't run it."}, {"methods": ["AFQMC on the volume, on r²SCAN in our DFT code"], "why": "Our set-up doesn't run it: As it's set up here, AFQMC walks closed shells at one k-point, so it takes only an insulator without moments, and this crystal isn't one."}]}